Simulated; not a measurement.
{"formula": "Mg3Al2Si3O12", "space_group": "Ia-3d", "property": "thermal expansion", "units": {"linear thermal expansion": "10⁻⁶/K"}, "notes": ["The starting structure is a measured one from the Crystallography Open Database, with 80 atoms in the primitive cell.", "A method without structure_from relaxed the crystal itself. Its time sums all of its runs on this crystal, with any search of magnetic orders. A method with structure_from starts from that ground state, whose runs its time leaves out, and so does one with relaxed_again_from, which then relaxes the crystal by its own method. Runs on elements and free atoms, which many crystals share, are mostly left out too. Machines differ, so like runs' times can differ severalfold. K-points are counted before symmetry."], "notes_on_several_methods": [{"methods": "all", "note": "This first-order formula was chosen here over the full quasi-harmonic one because it matched measured expansions better, and this crystal may have been among those compared."}], "measured": [{"quantity": "linear thermal expansion", "value": 7.52, "conditions": "at 298 K, from volume and elasticity data", "source": "assessed by Angel et al., Contributions to Mineralogy and Petrology, 2022"}], "calculated": {"learned potentials": [{"method": "PET-MAD, quasi-harmonic to first order, on a structure that the potential relaxed and DFT didn't, at 300 K", "program": "the learned potential PET-MAD", "relaxed_again_from": "r²SCAN", "calculation": "quasi-harmonic phonons in a learned potential", "values": {"linear thermal expansion": 10.1}, "minus_measured": {"linear thermal expansion": 2.6}, "vCPU_hours": 0.91, "longest_run": "The learned potential PET-MAD, relaxation, and quasi-harmonic phonons in supercells (80-atom unit cell): 3.3 min on 16 vCPUs (AMD EPYC)"}, {"method": "PET-OMAD, quasi-harmonic to first order, on a structure that the potential relaxed and DFT didn't, at 300 K", "program": "the learned potential PET-OMAD", "relaxed_again_from": "r²SCAN", "calculation": "quasi-harmonic phonons in a learned potential", "values": {"linear thermal expansion": 10.4}, "minus_measured": {"linear thermal expansion": 2.9}, "vCPU_hours": 0.67, "longest_run": "The learned potential PET-OMAD, relaxation, and quasi-harmonic phonons in supercells (80-atom unit cell): 2.4 min on 16 vCPUs (AMD EPYC)"}, {"method": "PET-OMat, quasi-harmonic to first order, on a structure that the potential relaxed and DFT didn't, at 300 K", "program": "the learned potential PET-OMat", "relaxed_again_from": "r²SCAN", "calculation": "quasi-harmonic phonons in a learned potential", "values": {"linear thermal expansion": 11.2}, "minus_measured": {"linear thermal expansion": 3.7}, "vCPU_hours": 0.67, "longest_run": "The learned potential PET-OMat, relaxation, and quasi-harmonic phonons in supercells (80-atom unit cell): 2.4 min on 16 vCPUs (Intel Xeon)"}], "GGAs": [{"method": "PBEsol, quasi-harmonic to first order, at 300 K, on the crystal relaxed again in that", "program": "The DFT code; the learned potential PET-OMAD; the learned potential PET-MAD; the learned potential PET-OMat", "relaxed_again_from": "r²SCAN", "calculation": "quasi-harmonic phonons", "notes": ["Learned potentials only chose its wavevectors and screened its stability."], "values": {"linear thermal expansion": 10.0}, "minus_measured": {"linear thermal expansion": 2.48}, "vCPU_hours": 4.1, "longest_run": "PBEsol single point (160 atoms, 8 k-points): 51 s on 16 vCPUs (Intel Xeon)"}], "meta-GGAs": [{"method": "r²SCAN, quasi-harmonic to first order, at 300 K", "program": "The DFT code; the learned potential PET-OMAD; the learned potential PET-MAD; the learned potential PET-OMat", "structure_from": "r²SCAN", "calculation": "quasi-harmonic phonons", "notes": ["Learned potentials only chose its wavevectors and screened its stability."], "values": {"linear thermal expansion": 9.63}, "minus_measured": {"linear thermal expansion": 2.11}, "vCPU_hours": 6.3, "longest_run": "r²SCAN single point (160 atoms, 8 k-points): 1.7 min on 16 vCPUs (Intel Xeon)"}]}}